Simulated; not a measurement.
{"formula": "Sb2S3", "space_group": "Pnma", "property": "stiffness", "units": {"bulk modulus": "GPa", "hardness": "GPa"}, "notes": ["Crystals usually soften as they warm, so a modulus that is measured at room temperature tends to lie below the true one at 0 K.", "A hardness depends on the load, and on the sample's defects and grain size.", "The starting structure is a measured one from the Crystallography Open Database, with 20 atoms in the primitive cell.", "A method without structure_from relaxed the crystal itself. Its time sums all of its runs on this crystal, with any search of magnetic orders. A method with structure_from starts from that ground state, whose runs its time leaves out, and so does one with relaxed_again_from, which then relaxes the crystal by its own method. Runs on elements and free atoms, which many crystals share, are mostly left out too. Machines differ, so like runs' times can differ severalfold. K-points are counted before symmetry."], "measured": [{"quantity": "bulk modulus", "value": 27.2, "conditions": "at 300 K, by x-ray diffraction under pressure, on a powder", "source": "Efthimiopoulos et al., Scientific Reports, 2016"}, {"quantity": "hardness", "value": 0.883, "conditions": "a Vickers mean over 0.58 to 1.27 GPa, by microindentation, on polished sections of the mineral", "source": "Young, thesis, 1961"}], "calculated": {"the local density approximation": [{"method": "LDA, Hill's mean", "program": "our DFT code", "structure_from": "LDA", "calculation": "small strains", "values": {"bulk modulus": 37.9}, "minus_measured": {"bulk modulus": 10.7}, "vCPU_hours": 2.2, "longest_run": "Our DFT code, LDA relaxation in a fixed cell for the elastic constants (20 atoms, 40 k-points, 7 steps): 3.2 min on 16 vCPUs (Intel Xeon)", "time_is_shared_with": ["LDA, Reuss's bound, as under hydrostatic pressure"]}, {"method": "LDA, Reuss's bound, as under hydrostatic pressure", "program": "our DFT code", "structure_from": "LDA", "calculation": "small strains", "values": {"bulk modulus": 34.9}, "minus_measured": {"bulk modulus": 7.7}, "vCPU_hours": 2.2, "longest_run": "Our DFT code, LDA relaxation in a fixed cell for the elastic constants (20 atoms, 40 k-points, 7 steps): 3.2 min on 16 vCPUs (Intel Xeon)", "time_is_shared_with": ["LDA, Hill's mean"]}], "GGAs": [{"method": "AM05, Hill's mean", "program": "VASP 6.6.1", "structure_from": "AM05", "calculation": "small strains", "values": {"bulk modulus": 20.0}, "minus_measured": {"bulk modulus": -7.2}}, {"method": "AM05, Reuss's bound, as under hydrostatic pressure", "program": "VASP 6.6.1", "structure_from": "AM05", "calculation": "small strains", "values": {"bulk modulus": 14.8}, "minus_measured": {"bulk modulus": -12.4}}, {"method": "PBE, Hill's mean", "program": "our DFT code", "structure_from": "PBE", "calculation": "small strains", "values": {"bulk modulus": 15.9}, "minus_measured": {"bulk modulus": -11.3}, "vCPU_hours": 1.7, "longest_run": "Our DFT code, PBE relaxation in a fixed cell for the elastic constants (20 atoms, 40 k-points, 6 steps): 2.7 min on 16 vCPUs (Intel Xeon)", "time_is_shared_with": ["PBE, Reuss's bound, as under hydrostatic pressure"]}, {"method": "PBE, Reuss's bound, as under hydrostatic pressure", "program": "our DFT code", "structure_from": "PBE", "calculation": "small strains", "values": {"bulk modulus": 10.8}, "minus_measured": {"bulk modulus": -16.4}, "vCPU_hours": 1.7, "longest_run": "Our DFT code, PBE relaxation in a fixed cell for the elastic constants (20 atoms, 40 k-points, 6 steps): 2.7 min on 16 vCPUs (Intel Xeon)", "time_is_shared_with": ["PBE, Hill's mean"]}, {"method": "PBEsol, Hill's mean", "program": "our DFT code", "structure_from": "PBEsol", "calculation": "small strains", "values": {"bulk modulus": 30.1}, "minus_measured": {"bulk modulus": 2.9}, "vCPU_hours": 1.4, "longest_run": "Our DFT code, PBEsol relaxation in a fixed cell for the elastic constants (20 atoms, 40 k-points, 7 steps): 96 s on 16 vCPUs (Intel Xeon)", "time_is_shared_with": ["PBEsol, Reuss's bound, as under hydrostatic pressure"]}, {"method": "PBEsol, Reuss's bound, as under hydrostatic pressure", "program": "our DFT code", "structure_from": "PBEsol", "calculation": "small strains", "values": {"bulk modulus": 26.3}, "minus_measured": {"bulk modulus": -0.9}, "vCPU_hours": 1.4, "longest_run": "Our DFT code, PBEsol relaxation in a fixed cell for the elastic constants (20 atoms, 40 k-points, 7 steps): 96 s on 16 vCPUs (Intel Xeon)", "time_is_shared_with": ["PBEsol, Hill's mean"]}], "GGAs with dispersion forces": [{"method": "BEEF-vdW, Hill's mean", "program": "VASP 6.6.1", "structure_from": "BEEF-vdW", "calculation": "small strains", "values": {"bulk modulus": 17.1}, "minus_measured": {"bulk modulus": -10.1}}, {"method": "BEEF-vdW, Reuss's bound, as under hydrostatic pressure", "program": "VASP 6.6.1", "structure_from": "BEEF-vdW", "calculation": "small strains", "values": {"bulk modulus": 13.3}, "minus_measured": {"bulk modulus": -13.9}}, {"method": "optB86b-vdW, Hill's mean", "program": "VASP 6.6.1", "structure_from": "optB86b-vdW", "calculation": "small strains", "values": {"bulk modulus": 30.9}, "minus_measured": {"bulk modulus": 3.7}}, {"method": "optB86b-vdW, Reuss's bound, as under hydrostatic pressure", "program": "VASP 6.6.1", "structure_from": "optB86b-vdW", "calculation": "small strains", "values": {"bulk modulus": 28.1}, "minus_measured": {"bulk modulus": 0.9}}, {"method": "optB88-vdW, Hill's mean", "program": "VASP 6.6.1", "structure_from": "optB88-vdW", "calculation": "small strains", "values": {"bulk modulus": 28.9}, "minus_measured": {"bulk modulus": 1.7}}, {"method": "optB88-vdW, Reuss's bound, as under hydrostatic pressure", "program": "VASP 6.6.1", "structure_from": "optB88-vdW", "calculation": "small strains", "values": {"bulk modulus": 25.9}, "minus_measured": {"bulk modulus": -1.3}}, {"method": "PBE+D3, Hill's mean", "program": "our DFT code", "structure_from": "PBE+D3", "calculation": "small strains", "values": {"bulk modulus": 33.7}, "minus_measured": {"bulk modulus": 6.5}, "vCPU_hours": 0.8, "longest_run": "Our DFT code, PBE+D3 relaxation in a fixed cell for the elastic constants (20 atoms, 40 k-points, 6 steps): 35 s on 16 vCPUs (Intel Xeon)", "time_is_shared_with": ["PBE+D3, Reuss's bound, as under hydrostatic pressure"]}, {"method": "PBE+D3, Reuss's bound, as under hydrostatic pressure", "program": "our DFT code", "structure_from": "PBE+D3", "calculation": "small strains", "values": {"bulk modulus": 31.1}, "minus_measured": {"bulk modulus": 3.9}, "vCPU_hours": 0.8, "longest_run": "Our DFT code, PBE+D3 relaxation in a fixed cell for the elastic constants (20 atoms, 40 k-points, 6 steps): 35 s on 16 vCPUs (Intel Xeon)", "time_is_shared_with": ["PBE+D3, Hill's mean"]}, {"method": "rev-vdW-DF2, Hill's mean", "program": "VASP 6.6.1", "structure_from": "rev-vdW-DF2", "calculation": "small strains", "values": {"bulk modulus": 30.1}, "minus_measured": {"bulk modulus": 2.9}}, {"method": "rev-vdW-DF2, Reuss's bound, as under hydrostatic pressure", "program": "VASP 6.6.1", "structure_from": "rev-vdW-DF2", "calculation": "small strains", "values": {"bulk modulus": 27.3}, "minus_measured": {"bulk modulus": 0.1}}, {"method": "revPBE+D3, Hill's mean", "program": "our DFT code", "structure_from": "revPBE+D3", "calculation": "small strains", "values": {"bulk modulus": 40.1}, "minus_measured": {"bulk modulus": 12.9}, "vCPU_hours": 1.3, "longest_run": "Our DFT code, revPBE+D3 relaxation in a fixed cell for the elastic constants (20 atoms, 40 k-points, 7 steps): 68 s on 16 vCPUs (Intel Xeon)", "time_is_shared_with": ["revPBE+D3, Reuss's bound, as under hydrostatic pressure"]}, {"method": "revPBE+D3, Reuss's bound, as under hydrostatic pressure", "program": "our DFT code", "structure_from": "revPBE+D3", "calculation": "small strains", "values": {"bulk modulus": 38.5}, "minus_measured": {"bulk modulus": 11.3}, "vCPU_hours": 1.3, "longest_run": "Our DFT code, revPBE+D3 relaxation in a fixed cell for the elastic constants (20 atoms, 40 k-points, 7 steps): 68 s on 16 vCPUs (Intel Xeon)", "time_is_shared_with": ["revPBE+D3, Hill's mean"]}, {"method": "rVV10, Hill's mean", "program": "VASP 6.6.1", "structure_from": "rVV10", "calculation": "small strains", "values": {"bulk modulus": 31.0}, "minus_measured": {"bulk modulus": 3.8}}, {"method": "rVV10, Reuss's bound, as under hydrostatic pressure", "program": "VASP 6.6.1", "structure_from": "rVV10", "calculation": "small strains", "values": {"bulk modulus": 28.6}, "minus_measured": {"bulk modulus": 1.4}}, {"method": "vdW-DF-cx, Hill's mean", "program": "VASP 6.6.1", "structure_from": "vdW-DF-cx", "calculation": "small strains", "values": {"bulk modulus": 33.4}, "minus_measured": {"bulk modulus": 6.2}}, {"method": "vdW-DF-cx, Reuss's bound, as under hydrostatic pressure", "program": "VASP 6.6.1", "structure_from": "vdW-DF-cx", "calculation": "small strains", "values": {"bulk modulus": 30.6}, "minus_measured": {"bulk modulus": 3.4}}, {"method": "vdW-DF3-opt2, Hill's mean", "program": "VASP 6.6.1", "structure_from": "vdW-DF3-opt2", "calculation": "small strains", "values": {"bulk modulus": 32.1}, "minus_measured": {"bulk modulus": 4.9}}, {"method": "vdW-DF3-opt2, Reuss's bound, as under hydrostatic pressure", "program": "VASP 6.6.1", "structure_from": "vdW-DF3-opt2", "calculation": "small strains", "values": {"bulk modulus": 29.5}, "minus_measured": {"bulk modulus": 2.3}}], "meta-GGAs": [{"method": "MS2, Hill's mean", "program": "VASP 6.6.1", "structure_from": "MS2", "calculation": "small strains", "values": {"bulk modulus": 24.1}, "minus_measured": {"bulk modulus": -3.1}}, {"method": "MS2, Reuss's bound, as under hydrostatic pressure", "program": "VASP 6.6.1", "structure_from": "MS2", "calculation": "small strains", "values": {"bulk modulus": 20.0}, "minus_measured": {"bulk modulus": -7.2}}, {"method": "OFR2, Hill's mean", "program": "VASP 6.6.1", "structure_from": "OFR2", "calculation": "small strains", "values": {"bulk modulus": 25.0}, "minus_measured": {"bulk modulus": -2.2}}, {"method": "OFR2, Reuss's bound, as under hydrostatic pressure", "program": "VASP 6.6.1", "structure_from": "OFR2", "calculation": "small strains", "values": {"bulk modulus": 20.7}, "minus_measured": {"bulk modulus": -6.5}}, {"method": "r²SCAN+D3, Hill's mean", "program": "our DFT code", "structure_from": "r²SCAN+D3", "calculation": "small strains", "values": {"bulk modulus": 28.1}, "minus_measured": {"bulk modulus": 0.9}, "vCPU_hours": 4.0, "longest_run": "Our DFT code, r²SCAN+D3 relaxation in a fixed cell for the elastic constants (20 atoms, 40 k-points, 6 steps): 3.9 min on 16 vCPUs (Intel Xeon)", "time_is_shared_with": ["r²SCAN+D3, Reuss's bound, as under hydrostatic pressure"]}, {"method": "r²SCAN+D3, Reuss's bound, as under hydrostatic pressure", "program": "our DFT code", "structure_from": "r²SCAN+D3", "calculation": "small strains", "values": {"bulk modulus": 24.6}, "minus_measured": {"bulk modulus": -2.6}, "vCPU_hours": 4.0, "longest_run": "Our DFT code, r²SCAN+D3 relaxation in a fixed cell for the elastic constants (20 atoms, 40 k-points, 6 steps): 3.9 min on 16 vCPUs (Intel Xeon)", "time_is_shared_with": ["r²SCAN+D3, Hill's mean"]}, {"method": "r²SCAN+D4, Hill's mean", "program": "our DFT code", "structure_from": "r²SCAN+D4", "calculation": "small strains", "values": {"bulk modulus": 26.6}, "minus_measured": {"bulk modulus": -0.6}, "vCPU_hours": 2.8, "longest_run": "Our DFT code, r²SCAN+D4 relaxation in a fixed cell for the elastic constants (20 atoms, 40 k-points, 7 steps): 5.2 min on 16 vCPUs (Intel Xeon)", "time_is_shared_with": ["r²SCAN+D4, Reuss's bound, as under hydrostatic pressure"]}, {"method": "r²SCAN+D4, Reuss's bound, as under hydrostatic pressure", "program": "our DFT code", "structure_from": "r²SCAN+D4", "calculation": "small strains", "values": {"bulk modulus": 22.9}, "minus_measured": {"bulk modulus": -4.3}, "vCPU_hours": 2.8, "longest_run": "Our DFT code, r²SCAN+D4 relaxation in a fixed cell for the elastic constants (20 atoms, 40 k-points, 7 steps): 5.2 min on 16 vCPUs (Intel Xeon)", "time_is_shared_with": ["r²SCAN+D4, Hill's mean"]}, {"method": "r²SCAN+rVV10, Hill's mean", "program": "our DFT code", "structure_from": "r²SCAN+rVV10", "calculation": "small strains", "values": {"bulk modulus": 28.6}, "minus_measured": {"bulk modulus": 1.4}, "vCPU_hours": 3.5, "longest_run": "Our DFT code, r²SCAN+rVV10 relaxation in a fixed cell for the elastic constants (20 atoms, 40 k-points, 7 steps): 3.5 min on 16 vCPUs (Intel Xeon)", "time_is_shared_with": ["r²SCAN+rVV10, Reuss's bound, as under hydrostatic pressure"]}, {"method": "r²SCAN+rVV10, Reuss's bound, as under hydrostatic pressure", "program": "our DFT code", "structure_from": "r²SCAN+rVV10", "calculation": "small strains", "values": {"bulk modulus": 25.1}, "minus_measured": {"bulk modulus": -2.1}, "vCPU_hours": 3.5, "longest_run": "Our DFT code, r²SCAN+rVV10 relaxation in a fixed cell for the elastic constants (20 atoms, 40 k-points, 7 steps): 3.5 min on 16 vCPUs (Intel Xeon)", "time_is_shared_with": ["r²SCAN+rVV10, Hill's mean"]}, {"method": "r²SCAN, Hill's mean", "program": "our DFT code", "structure_from": "r²SCAN", "calculation": "small strains", "values": {"bulk modulus": 20.8}, "minus_measured": {"bulk modulus": -6.4}, "vCPU_hours": 2.2, "longest_run": "Our DFT code, r²SCAN relaxation in a fixed cell for the elastic constants (20 atoms, 40 k-points, 6 steps): 2.1 min on 16 vCPUs (Intel Xeon)", "time_is_shared_with": ["r²SCAN, Reuss's bound, as under hydrostatic pressure"]}, {"method": "r²SCAN, Hill's mean", "program": "VASP 6.6.1", "structure_from": "r²SCAN", "calculation": "small strains", "values": {"bulk modulus": 22.0}, "minus_measured": {"bulk modulus": -5.2}}, {"method": "r²SCAN, Reuss's bound, as under hydrostatic pressure", "program": "our DFT code", "structure_from": "r²SCAN", "calculation": "small strains", "values": {"bulk modulus": 16.4}, "minus_measured": {"bulk modulus": -10.8}, "vCPU_hours": 2.2, "longest_run": "Our DFT code, r²SCAN relaxation in a fixed cell for the elastic constants (20 atoms, 40 k-points, 6 steps): 2.1 min on 16 vCPUs (Intel Xeon)", "time_is_shared_with": ["r²SCAN, Hill's mean"]}, {"method": "r²SCAN, Reuss's bound, as under hydrostatic pressure", "program": "VASP 6.6.1", "structure_from": "r²SCAN", "calculation": "small strains", "values": {"bulk modulus": 17.6}, "minus_measured": {"bulk modulus": -9.6}}, {"method": "SCAN, Hill's mean", "program": "VASP 6.6.1", "structure_from": "SCAN", "calculation": "small strains", "values": {"bulk modulus": 27.9}, "minus_measured": {"bulk modulus": 0.7}}, {"method": "SCAN, Reuss's bound, as under hydrostatic pressure", "program": "VASP 6.6.1", "structure_from": "SCAN", "calculation": "small strains", "values": {"bulk modulus": 24.0}, "minus_measured": {"bulk modulus": -3.2}}], "hybrid functionals": [{"method": "HSE06+D3, Hill's mean", "program": "our DFT code", "structure_from": "HSE06+D3", "calculation": "small strains in HSE06", "notes": ["Our DFT code strained the relaxed crystal in HSE06+D3. Its stresses are corrected for a coarse k-mesh by runs of r²SCAN+rVV10."], "values": {"bulk modulus": 36.2}, "minus_measured": {"bulk modulus": 9.0}, "vCPU_hours": 19, "longest_run": "Our DFT code, HSE06+D3 relaxation in a fixed cell for the elastic constants (20 atoms, 12 k-points, 6 steps): 19 min on 16 vCPUs (Intel Xeon)", "time_is_shared_with": ["HSE06+D3, Reuss's bound, as under hydrostatic pressure"]}, {"method": "HSE06+D3, Reuss's bound, as under hydrostatic pressure", "program": "our DFT code", "structure_from": "HSE06+D3", "calculation": "small strains in HSE06", "notes": ["Our DFT code strained the relaxed crystal in HSE06+D3. Its stresses are corrected for a coarse k-mesh by runs of r²SCAN+rVV10."], "values": {"bulk modulus": 33.5}, "minus_measured": {"bulk modulus": 6.3}, "vCPU_hours": 19, "longest_run": "Our DFT code, HSE06+D3 relaxation in a fixed cell for the elastic constants (20 atoms, 12 k-points, 6 steps): 19 min on 16 vCPUs (Intel Xeon)", "time_is_shared_with": ["HSE06+D3, Hill's mean"]}, {"method": "HSEsol, Hill's mean", "program": "our DFT code", "structure_from": "HSEsol", "calculation": "small strains in a hybrid", "notes": ["Our DFT code strained the relaxed crystal in HSEsol. Its stresses are corrected for a coarse k-mesh by runs of r²SCAN."], "values": {"bulk modulus": 26.1}, "minus_measured": {"bulk modulus": -1.1}, "vCPU_hours": 21, "longest_run": "Our DFT code, HSEsol relaxation in a fixed cell for the elastic constants (20 atoms, 12 k-points, 8 steps): 18 min on 16 vCPUs (AMD EPYC)", "time_is_shared_with": ["HSEsol, Reuss's bound, as under hydrostatic pressure"]}, {"method": "HSEsol, Reuss's bound, as under hydrostatic pressure", "program": "our DFT code", "structure_from": "HSEsol", "calculation": "small strains in a hybrid", "notes": ["Our DFT code strained the relaxed crystal in HSEsol. Its stresses are corrected for a coarse k-mesh by runs of r²SCAN."], "values": {"bulk modulus": 21.3}, "minus_measured": {"bulk modulus": -5.9}, "vCPU_hours": 21, "longest_run": "Our DFT code, HSEsol relaxation in a fixed cell for the elastic constants (20 atoms, 12 k-points, 8 steps): 18 min on 16 vCPUs (AMD EPYC)", "time_is_shared_with": ["HSEsol, Hill's mean"]}, {"method": "PBE0, Hill's mean", "program": "our DFT code", "structure_from": "PBE0", "calculation": "small strains in a hybrid", "notes": ["Our DFT code strained the relaxed crystal in PBE0. Its stresses are corrected for a coarse k-mesh by runs of r²SCAN."], "values": {"bulk modulus": 17.2}, "minus_measured": {"bulk modulus": -10.0}, "vCPU_hours": 25, "longest_run": "Our DFT code, PBE0 relaxation in a fixed cell for the elastic constants (20 atoms, 12 k-points, 7 steps): 18 min on 16 vCPUs (AMD EPYC)", "time_is_shared_with": ["PBE0, Reuss's bound, as under hydrostatic pressure"]}, {"method": "PBE0, Reuss's bound, as under hydrostatic pressure", "program": "our DFT code", "structure_from": "PBE0", "calculation": "small strains in a hybrid", "notes": ["Our DFT code strained the relaxed crystal in PBE0. Its stresses are corrected for a coarse k-mesh by runs of r²SCAN."], "values": {"bulk modulus": 11.7}, "minus_measured": {"bulk modulus": -15.5}, "vCPU_hours": 25, "longest_run": "Our DFT code, PBE0 relaxation in a fixed cell for the elastic constants (20 atoms, 12 k-points, 7 steps): 18 min on 16 vCPUs (AMD EPYC)", "time_is_shared_with": ["PBE0, Hill's mean"]}, {"method": "r²SCAN0, Hill's mean", "program": "our DFT code", "structure_from": "r²SCAN0", "calculation": "small strains in a hybrid", "notes": ["Our DFT code strained the relaxed crystal in r²SCAN0. Its stresses are corrected for a coarse k-mesh by runs of r²SCAN."], "values": {"bulk modulus": 20.5}, "minus_measured": {"bulk modulus": -6.7}, "vCPU_hours": 26, "longest_run": "Our DFT code, r²SCAN0 relaxation in a fixed cell for the elastic constants (20 atoms, 12 k-points, 7 steps): 21 min on 16 vCPUs (AMD EPYC)", "time_is_shared_with": ["r²SCAN0, Reuss's bound, as under hydrostatic pressure"]}, {"method": "r²SCAN0, Reuss's bound, as under hydrostatic pressure", "program": "our DFT code", "structure_from": "r²SCAN0", "calculation": "small strains in a hybrid", "notes": ["Our DFT code strained the relaxed crystal in r²SCAN0. Its stresses are corrected for a coarse k-mesh by runs of r²SCAN."], "values": {"bulk modulus": 15.6}, "minus_measured": {"bulk modulus": -11.6}, "vCPU_hours": 26, "longest_run": "Our DFT code, r²SCAN0 relaxation in a fixed cell for the elastic constants (20 atoms, 12 k-points, 7 steps): 21 min on 16 vCPUs (AMD EPYC)", "time_is_shared_with": ["r²SCAN0, Hill's mean"]}, {"method": "r²SCANh, Hill's mean", "program": "our DFT code", "structure_from": "r²SCANh", "calculation": "small strains in a hybrid", "notes": ["Our DFT code strained the relaxed crystal in r²SCANh. Its stresses are corrected for a coarse k-mesh by runs of r²SCAN."], "values": {"bulk modulus": 20.7}, "minus_measured": {"bulk modulus": -6.5}, "vCPU_hours": 17, "longest_run": "Our DFT code, r²SCANh relaxation in a fixed cell for the elastic constants (20 atoms, 12 k-points, 5 steps): 14 min on 16 vCPUs (AMD EPYC)", "time_is_shared_with": ["r²SCANh, Reuss's bound, as under hydrostatic pressure"]}, {"method": "r²SCANh, Reuss's bound, as under hydrostatic pressure", "program": "our DFT code", "structure_from": "r²SCANh", "calculation": "small strains in a hybrid", "notes": ["Our DFT code strained the relaxed crystal in r²SCANh. Its stresses are corrected for a coarse k-mesh by runs of r²SCAN."], "values": {"bulk modulus": 16.1}, "minus_measured": {"bulk modulus": -11.1}, "vCPU_hours": 17, "longest_run": "Our DFT code, r²SCANh relaxation in a fixed cell for the elastic constants (20 atoms, 12 k-points, 5 steps): 14 min on 16 vCPUs (AMD EPYC)", "time_is_shared_with": ["r²SCANh, Hill's mean"]}], "the RPA": [{"method": "RPA", "program": "VASP 6.6.1; our DFT code", "structure_from": "r²SCAN+rVV10", "calculation": "the RPA on the bulk modulus", "qualified_as": {"bulk modulus": "Reuss's bound; only a stand-in for this quantity"}, "uncertainty_of_the_calculation": {"bulk modulus": 3.7}, "values": {"bulk modulus": 25.9}}]}, "without_a_value": [{"methods": ["AFQMC on the volume"], "why": "Our set-up doesn't run it: Its primitive cell has 112 electrons to be walked, so only one primitive cell fits within the 168 for which a run is given memory here. That leaves a repeat of at most 3.84 Å along one axis, where AFQMC needs 4.45 Å here, or 1.5 times the cube root of the volume per atom."}, {"methods": ["small strains, on RPBE in our DFT code", "small strains, on revPBE in our DFT code"], "why": "It ran, and gave no value of this that we count. Its report says: No moduli are given, since the strain ε₆ costs too little to tell whether the crystal is mechanically stable."}, {"methods": ["small strains, on BLYP in our DFT code", "small strains in a hybrid, on B3LYP in our DFT code"], "why": "It ran, and gave no value of this that we count. Its report says: The crystal is mechanically unstable, and has no moduli: the strain ε₆ lowers its energy. That strain's stiffness is so near zero that a small error could reverse this."}, {"methods": ["small strains, on vdW-DF2 in VASP"], "why": "It ran, and gave no value of this that we count. Its report says: Hill's mean would give a bulk modulus of 19.9 GPa and a shear modulus of 6.1 GPa. Those may be far off, and don't count as results, since the strain ε₆ costs too little to tell whether the crystal is mechanically stable."}, {"methods": ["small strains, on LAK in VASP"], "why": "It ran, and gave no value of this that we count. Its report says: Stiffness: no reliable result. Two cells with opposite strains lie on average 0.13 meV per atom lower than they would if their stress were linear in the strain, so the stresses give no reliable elastic constants. That happens where the atoms are about to shift off their places, and any strain of that kind tips them."}, {"methods": ["quasi-harmonic phonons (functional: r2SCAN)"], "why": "It ran, and gave no value of this that we count."}, {"methods": ["quasi-harmonic phonons (functional: PBEsol)"], "why": "Our set-up doesn't run it: A crystal of layers, chains or molecules needs r2SCAN for its expansion, since that comes with the dispersion that holds them together."}, {"methods": ["quasi-harmonic phonons in a learned potential (potential: PET-MAD)", "quasi-harmonic phonons in a learned potential (potential: PET-OMAD)", "quasi-harmonic phonons in a learned potential (potential: PET-OMat)"], "why": "Our set-up doesn't run it: These potentials have no dispersion, so they give no expansion for a crystal of layers, chains or molecules."}]}